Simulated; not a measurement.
{"formula": "AlOCl", "space_group": "Pmmn", "property": "formation and cohesive energy", "units": {"formation energy": "eV per atom", "cohesive energy": "eV per atom"}, "notes": ["A measured enthalpy of formation is usually for about 298 K, and from the elements in their standard states. It includes zero-point motion and the heat that the compound and its elements take up from 0 K, which a calculated formation energy leaves out.", "The starting structure is a calculated one from the Materials Project, with 6 atoms in the primitive cell.", "A method without structure_from relaxed the crystal itself. Its time sums all of its runs on this crystal, with any search of magnetic orders. A method with structure_from starts from that ground state, whose runs its time leaves out, and so does one with relaxed_again_from, which then relaxes the crystal by its own method. Runs on elements and free atoms, which many crystals share, are mostly left out too. Machines differ, so like runs' times can differ severalfold. K-points are counted before symmetry."], "caution": "Some of these results are doubtful; see the notes after them.", "measured": [{"quantity": "enthalpy of formation", "value": -2.746, "conditions": "at 298 K, by solution calorimetry, taken here to be of the form with space group Pmmn", "source": "Wittig and co-authors, Zeitschrift für anorganische und allgemeine Chemie, 1958"}, {"quantity": "cohesive energy", "value": 5.17, "conditions": "as an enthalpy, which we made from the first enthalpy of formation above and the elements' measured enthalpies of atomisation at 298 K", "source": "for the elements, Cox et al., CODATA Key Values for Thermodynamics, 1989", "remark": "Vibrations, and the free atoms' spin–orbit coupling, usually put such a value below the cohesive energy that is calculated without them, most of all with light or with heavy elements."}], "calculated": {"learned potentials": [{"method": "MACE-MPA-0 (a learned potential that was trained on PBE), at its own relaxed structure and not DFT's", "program": "UPET 0.3.1; MACE 0.3.16; ASE 3.30", "values": {"formation energy": -2.334}, "minus_measured": {"formation energy": 0.412}, "vCPU_hours": 0.39, "longest_run": "The learned potentials MACE-MPA-0, PET-MAD, PET-OMat and PET-OMATPES, relaxation in each (8 atoms): 48 s on 4 vCPUs (AMD EPYC)", "time_is_shared_with": ["PET-MAD", "PET-OMATPES"]}, {"method": "PET-MAD (a learned potential that was trained on r²SCAN), at its own relaxed structure and not DFT's", "program": "UPET 0.3.1; MACE 0.3.16; ASE 3.30", "values": {"formation energy": -2.625}, "minus_measured": {"formation energy": 0.121}, "vCPU_hours": 0.39, "longest_run": "The learned potentials MACE-MPA-0, PET-MAD, PET-OMat and PET-OMATPES, relaxation in each (8 atoms): 48 s on 4 vCPUs (AMD EPYC)", "time_is_shared_with": ["PET-OMATPES", "MACE-MPA-0"]}, {"method": "PET-OMATPES (a learned potential that was trained on r²SCAN), at its own relaxed structure and not DFT's", "program": "UPET 0.3.1; MACE 0.3.16; ASE 3.30", "values": {"formation energy": -2.638}, "minus_measured": {"formation energy": 0.108}, "vCPU_hours": 0.39, "longest_run": "The learned potentials MACE-MPA-0, PET-MAD, PET-OMat and PET-OMATPES, relaxation in each (8 atoms): 48 s on 4 vCPUs (AMD EPYC)", "time_is_shared_with": ["PET-MAD", "MACE-MPA-0"]}], "the local density approximation": [{"method": "LDA", "program": "our DFT code", "notes": ["Its PAW files were made for PBE, and in tests two programs' LDA formation energies typically differed by 0.01 eV per atom, and by 0.02 in oxides."], "values": {"formation energy": -2.686}, "minus_measured": {"formation energy": 0.06}, "vCPU_hours": 0.061, "longest_run": "Our DFT code, LDA relaxation (6 atoms, 100 k-points, 8 steps): 17 s on 4 vCPUs (Intel Xeon)"}], "GGAs": [{"method": "BLYP", "program": "our DFT code", "caution": "Some of these results are doubtful; see the notes after them.", "values": {"formation energy": -2.488}, "minus_measured": {"formation energy": 0.258}, "vCPU_hours": 0.096, "longest_run": "Our DFT code, BLYP relaxation (6 atoms, 100 k-points, 28 steps): 43 s on 4 vCPUs (Intel Xeon)"}, {"method": "PBE", "program": "VASP 6.6.1", "values": {"formation energy": -2.354}, "minus_measured": {"formation energy": 0.392}}, {"method": "PBE", "program": "our DFT code", "values": {"formation energy": -2.355}, "minus_measured": {"formation energy": 0.391}, "vCPU_hours": 0.06, "longest_run": "Our DFT code, PBE relaxation (6 atoms, 100 k-points, 10 steps): 14 s on 4 vCPUs (Intel Xeon)"}, {"method": "PBEsol", "program": "our DFT code", "values": {"formation energy": -2.435}, "minus_measured": {"formation energy": 0.311}, "vCPU_hours": 0.05, "longest_run": "Our DFT code, PBEsol relaxation (6 atoms, 360 k-points, 2 steps): 13 s on 4 vCPUs (Intel Xeon)"}, {"method": "PBEsol", "program": "VASP 6.6.1", "values": {"formation energy": -2.439}, "minus_measured": {"formation energy": 0.307}}, {"method": "revPBE", "program": "our DFT code", "caution": "Some of these results are doubtful; see the notes after them.", "values": {"formation energy": -2.22}, "minus_measured": {"formation energy": 0.526}, "vCPU_hours": 0.063, "longest_run": "Our DFT code, revPBE relaxation (6 atoms, 100 k-points, 13 steps): 16 s on 4 vCPUs (Intel Xeon)"}, {"method": "RPBE", "program": "our DFT code", "caution": "Some of these results are doubtful; see the notes after them.", "values": {"formation energy": -2.211}, "minus_measured": {"formation energy": 0.535}, "vCPU_hours": 0.061, "longest_run": "Our DFT code, RPBE relaxation (6 atoms, 100 k-points, 11 steps): 14 s on 4 vCPUs (Intel Xeon)"}], "GGAs with dispersion forces": [{"method": "BEEF-vdW", "program": "VASP 6.6.1", "values": {"formation energy": -2.414}, "minus_measured": {"formation energy": 0.332}}, {"method": "optB86b-vdW", "program": "VASP 6.6.1", "values": {"formation energy": -2.572}, "minus_measured": {"formation energy": 0.174}}, {"method": "optB88-vdW", "program": "VASP 6.6.1", "values": {"formation energy": -2.655}, "minus_measured": {"formation energy": 0.091}}, {"method": "PBE+D3", "program": "our DFT code", "values": {"formation energy": -2.436}, "minus_measured": {"formation energy": 0.31}, "vCPU_hours": 0.046, "longest_run": "Our DFT code, PBE+D3 relaxation (6 atoms, 100 k-points, 8 steps): 11 s on 4 vCPUs (Intel Xeon)"}, {"method": "rev-vdW-DF2", "program": "VASP 6.6.1", "values": {"formation energy": -2.551}, "minus_measured": {"formation energy": 0.195}}, {"method": "revPBE+D3", "program": "our DFT code", "values": {"formation energy": -2.376}, "minus_measured": {"formation energy": 0.37}, "vCPU_hours": 0.061, "longest_run": "Our DFT code, revPBE+D3 relaxation (6 atoms, 432 k-points, 2 steps): 19 s on 4 vCPUs (Intel Xeon)"}, {"method": "rVV10", "program": "VASP 6.6.1", "values": {"formation energy": -2.541}, "minus_measured": {"formation energy": 0.205}}, {"method": "vdW-DF-cx", "program": "VASP 6.6.1", "values": {"formation energy": -2.524}, "minus_measured": {"formation energy": 0.222}}, {"method": "vdW-DF2", "program": "VASP 6.6.1", "values": {"formation energy": -2.657}, "minus_measured": {"formation energy": 0.089}}, {"method": "vdW-DF3-opt2", "program": "VASP 6.6.1", "values": {"formation energy": -2.584}, "minus_measured": {"formation energy": 0.162}}, {"method": "BEEF-vdW, with its ensemble's spread", "program": "VASP 6.6.1", "relaxed_again_from": "r²SCAN+rVV10", "uncertainty_of_the_calculation": {"formation energy": 0.29}, "values": {"formation energy": -2.414}, "minus_measured": {"formation energy": 0.332}}], "meta-GGAs": [{"method": "LAK", "program": "VASP 6.6.1", "values": {"formation energy": -2.631}, "minus_measured": {"formation energy": 0.115}}, {"method": "MS2", "program": "VASP 6.6.1", "values": {"formation energy": -2.499}, "minus_measured": {"formation energy": 0.247}}, {"method": "revTPSS", "program": "VASP 6.6.1", "notes": ["In our tests this functional took one or more elements, which it isn't run on, to energies that seem too low by over 0.1 eV per atom. A compound could do the same."], "caution": "Some of these results are doubtful; see the notes after them.", "values": {"formation energy": -2.42}, "minus_measured": {"formation energy": 0.326}}, {"method": "r²SCAN", "program": "our DFT code", "values": {"formation energy": -2.63, "cohesive energy": 5.21}, "minus_measured": {"formation energy": 0.116, "cohesive energy": 0.04}, "vCPU_hours": 0.08, "longest_run": "Our DFT code, r²SCAN relaxation (6 atoms, 400 k-points, 2 steps): 22 s on 4 vCPUs (Intel Xeon)"}, {"method": "r²SCAN", "program": "VASP 6.6.1", "values": {"formation energy": -2.639, "cohesive energy": 5.2}, "minus_measured": {"formation energy": 0.107, "cohesive energy": 0.03}}, {"method": "r²SCAN", "program": "ABINIT 10.8.3", "notes": ["With this program's PAW files, the formation energies of some oxides, nitrides and fluorides lay 0.04 to 0.07 eV per atom from another program's in tests."], "values": {"formation energy": -2.614}, "minus_measured": {"formation energy": 0.132}}, {"method": "r²SCAN+D3", "program": "our DFT code", "values": {"formation energy": -2.672}, "minus_measured": {"formation energy": 0.074}, "vCPU_hours": 0.067, "longest_run": "Our DFT code, r²SCAN+D3 relaxation (6 atoms, 100 k-points, 9 steps): 19 s on 4 vCPUs (Intel Xeon)"}, {"method": "r²SCAN+D4", "program": "our DFT code", "values": {"formation energy": -2.676}, "minus_measured": {"formation energy": 0.07}, "vCPU_hours": 0.069, "longest_run": "Our DFT code, r²SCAN+D4 relaxation (6 atoms, 400 k-points, 2 steps): 21 s on 4 vCPUs (Intel Xeon)"}, {"method": "r²SCAN+rVV10", "program": "our DFT code", "values": {"formation energy": -2.691, "cohesive energy": 5.33}, "minus_measured": {"formation energy": 0.055, "cohesive energy": 0.16}, "vCPU_hours": 0.067, "longest_run": "Our DFT code, r²SCAN+rVV10 relaxation (6 atoms, 100 k-points, 9 steps): 15 s on 4 vCPUs (Intel Xeon)"}, {"method": "SCAN", "program": "VASP 6.6.1", "values": {"formation energy": -2.674}, "minus_measured": {"formation energy": 0.072}}], "hybrid functionals": [{"method": "B3LYP", "program": "our DFT code", "caution": "Some of these results are doubtful; see the notes after them.", "values": {"formation energy": -2.64}, "minus_measured": {"formation energy": 0.106}, "vCPU_hours": 0.28, "longest_run": "Our DFT code, r²SCAN relaxation (6 atoms, 400 k-points, 2 steps): 22 s on 4 vCPUs (Intel Xeon)"}, {"method": "HSE06", "program": "our DFT code", "values": {"formation energy": -2.494}, "minus_measured": {"formation energy": 0.252}, "vCPU_hours": 0.22, "longest_run": "Our DFT code, r²SCAN relaxation (6 atoms, 400 k-points, 2 steps): 22 s on 4 vCPUs (Intel Xeon)"}, {"method": "HSE06", "program": "VASP 6.6.1", "values": {"formation energy": -2.481}, "minus_measured": {"formation energy": 0.265}}, {"method": "HSE06+D3", "program": "our DFT code", "values": {"formation energy": -2.566}, "minus_measured": {"formation energy": 0.18}, "vCPU_hours": 0.19, "longest_run": "Our DFT code, r²SCAN+rVV10 relaxation (6 atoms, 100 k-points, 9 steps): 15 s on 4 vCPUs (Intel Xeon)"}, {"method": "HSEsol", "program": "our DFT code", "values": {"formation energy": -2.571}, "minus_measured": {"formation energy": 0.175}, "vCPU_hours": 0.31, "longest_run": "Our DFT code, HSEsol relaxation (6 atoms, 36 k-points, 9 steps): 42 s on 16 vCPUs (AMD EPYC)"}, {"method": "PBE0", "program": "our DFT code", "values": {"formation energy": -2.507}, "minus_measured": {"formation energy": 0.239}, "vCPU_hours": 0.28, "longest_run": "Our DFT code, r²SCAN relaxation (6 atoms, 400 k-points, 2 steps): 22 s on 4 vCPUs (Intel Xeon)"}, {"method": "r²SCAN0", "program": "our DFT code", "values": {"formation energy": -2.691}, "minus_measured": {"formation energy": 0.055}, "vCPU_hours": 0.22, "longest_run": "Our DFT code, r²SCAN relaxation (6 atoms, 400 k-points, 2 steps): 22 s on 4 vCPUs (Intel Xeon)"}, {"method": "r²SCANh", "program": "our DFT code", "values": {"formation energy": -2.655}, "minus_measured": {"formation energy": 0.091}, "vCPU_hours": 0.21, "longest_run": "Our DFT code, r²SCAN relaxation (6 atoms, 400 k-points, 2 steps): 22 s on 4 vCPUs (Intel Xeon)"}], "the RPA": [{"method": "RPA", "program": "VASP 6.6.1", "structure_from": "r²SCAN+rVV10", "uncertainty_of_the_calculation": {"formation energy": 0.03, "cohesive energy": 0.05}, "notes": ["The RPA's orbitals, r²SCAN's and not PBEsol's, were chosen here partly because they matched measured energies and volumes slightly better, in tests that may have included this crystal."], "values": {"formation energy": -2.71, "cohesive energy": 4.99}, "minus_measured": {"formation energy": 0.04, "cohesive energy": -0.18}}], "quantum Monte Carlo and coupled clusters": [{"method": "AFQMC", "program": "Our DFT code; VASP 6.6.1", "structure_from": "r²SCAN+rVV10", "uncertainty_of_the_calculation": {"cohesive energy": 0.06}, "notes": ["Our DFT code calculated the energy by auxiliary-field quantum Monte Carlo (AFQMC) for the structure that r²SCAN+rVV10 relaxed, in a supercell of 12 atoms at one k-point, with a basis made from PBEsol's orbitals. VASP carried it to the infinite crystal by the random-phase approximation (RPA) on Hartree–Fock orbitals."], "values": {"cohesive energy": 5.24}, "minus_measured": {"cohesive energy": 0.07}}, {"method": "diffusion Monte Carlo", "program": "QMCPACK 4.4.0; Quantum ESPRESSO 7.5", "structure_from": "r²SCAN+rVV10", "uncertainty_of_the_calculation": {"cohesive energy": 0.08}, "values": {"cohesive energy": 5.21}, "minus_measured": {"cohesive energy": 0.04}, "notes_on_the_results": {"notes": ["The walks' statistics alone give an error of 0.018. In our tests this set-up bound four binary compounds of Mg or Al too weakly, by 0.05 to 0.12 eV per atom, so the cohesive energy of AlOCl may be too low by about that much."]}}]}, "without_a_value": [{"methods": ["AM05 in VASP"], "why": "It gave no result. The electrons did not reach self-consistency."}, {"methods": ["r²SCAN-L in VASP"], "why": "Our set-up doesn't run it."}, {"methods": ["OFR2 in VASP"], "why": "Our set-up doesn't run it."}], "notes_on_the_results": {"notes_on_several_methods": [{"methods": ["BLYP", "revPBE", "RPBE", "revTPSS", "B3LYP"], "note": "Its relaxation moved far from the starting structure, so its bonding may differ from the real crystal's."}, {"methods": ["BLYP", "revPBE", "RPBE", "revTPSS", "B3LYP"], "note": "Its layers, chains or molecules are all but unbound in this functional, so its volume probably depends on where the relaxation stopped."}]}}